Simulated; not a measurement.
{"formula": "TaAl3", "space_group": "I4/mmm", "property": "cell", "units": {"volume": "Å³ per atom", "a": "Å", "c": "Å"}, "notes": ["The measured volume is a single paper's, mostly at room temperature, and other papers' can differ from it by 1 or 2%.", "A calculated cell leaves out zero-point and thermal expansion, unless its method names them.", "The starting structure is a measured one from the Crystallography Open Database, with 4 atoms in the primitive cell.", "A method without structure_from relaxed the crystal itself. Its time sums all of its runs on this crystal, with any search of magnetic orders. A method with structure_from starts from that ground state, whose runs its time leaves out, and so does one with relaxed_again_from, which then relaxes the crystal by its own method. Runs on elements and free atoms, which many crystals share, are mostly left out too. Machines differ, so like runs' times can differ severalfold. K-points are counted before symmetry."], "measured": [{"quantity": "volume", "value": 15.75, "conditions": "at an unlisted temperature", "source": "Condron et al., Inorganic Chemistry, 2003; COD 4312726"}, {"quantity": "a", "value": 3.841, "conditions": "at an unlisted temperature", "source": "Condron et al., Inorganic Chemistry, 2003; COD 4312726"}, {"quantity": "c", "value": 8.54, "conditions": "at an unlisted temperature", "source": "Condron et al., Inorganic Chemistry, 2003; COD 4312726"}], "calculated": {"learned potentials": [{"method": "MACE-MPA-0 (a learned potential that was trained on PBE), at its own relaxed structure and not DFT's", "program": "UPET 0.3.1; MACE 0.3.16; ASE 3.30", "calculation": "a look by learned potentials", "values": {"volume": 15.29}, "minus_measured": {"volume": -0.46}, "vCPU_hours": 0.12, "longest_run": "The learned potentials MACE-MPA-0, PET-MAD, PET-OMat and PET-OMATPES, relaxation in each (12 atoms): 21 s on 4 vCPUs (Intel Xeon)", "time_is_shared_with": ["PET-MAD", "PET-OMATPES", "PET-OMat"]}, {"method": "PET-MAD (a learned potential that was trained on r²SCAN), at its own relaxed structure and not DFT's", "program": "UPET 0.3.1; MACE 0.3.16; ASE 3.30", "calculation": "a look by learned potentials", "values": {"volume": 15.61}, "minus_measured": {"volume": -0.14}, "vCPU_hours": 0.12, "longest_run": "The learned potentials MACE-MPA-0, PET-MAD, PET-OMat and PET-OMATPES, relaxation in each (12 atoms): 21 s on 4 vCPUs (Intel Xeon)", "time_is_shared_with": ["PET-OMATPES", "PET-OMat", "MACE-MPA-0"]}, {"method": "PET-OMat (a learned potential that was trained on PBE), at its own relaxed structure and not DFT's", "program": "UPET 0.3.1; MACE 0.3.16; ASE 3.30", "calculation": "a look by learned potentials", "values": {"volume": 15.99}, "minus_measured": {"volume": 0.24}, "vCPU_hours": 0.12, "longest_run": "The learned potentials MACE-MPA-0, PET-MAD, PET-OMat and PET-OMATPES, relaxation in each (12 atoms): 21 s on 4 vCPUs (Intel Xeon)", "time_is_shared_with": ["PET-MAD", "PET-OMATPES", "MACE-MPA-0"]}, {"method": "PET-OMATPES (a learned potential that was trained on r²SCAN), at its own relaxed structure and not DFT's", "program": "UPET 0.3.1; MACE 0.3.16; ASE 3.30", "calculation": "a look by learned potentials", "values": {"volume": 15.61}, "minus_measured": {"volume": -0.14}, "vCPU_hours": 0.12, "longest_run": "The learned potentials MACE-MPA-0, PET-MAD, PET-OMat and PET-OMATPES, relaxation in each (12 atoms): 21 s on 4 vCPUs (Intel Xeon)", "time_is_shared_with": ["PET-MAD", "PET-OMat", "MACE-MPA-0"]}], "the local density approximation": [{"method": "LDA", "program": "our DFT code", "values": {"volume": 15.2, "a": 3.796, "c": 8.44}, "minus_measured": {"volume": -0.55, "a": -0.045, "c": -0.1}, "volume_above_measured_percent": -3.5, "vCPU_hours": 0.067, "longest_run": "Our DFT code, LDA single point with band energies (4 atoms, 864 k-points, bands at 301 k-points): 10 s on 4 vCPUs (AMD EPYC)"}], "GGAs": [{"method": "AM05", "program": "VASP 6.6.1", "values": {"volume": 15.55, "a": 3.828, "c": 8.492}, "minus_measured": {"volume": -0.2, "a": -0.013, "c": -0.048}, "volume_above_measured_percent": -1.3}, {"method": "BLYP", "program": "our DFT code", "values": {"volume": 16.41, "a": 3.891, "c": 8.667}, "minus_measured": {"volume": 0.66, "a": 0.05, "c": 0.127}, "volume_above_measured_percent": 4.2, "vCPU_hours": 0.059, "longest_run": "Our DFT code, BLYP relaxation (4 atoms, 3,200 k-points, 4 steps): 13 s on 4 vCPUs (AMD EPYC)"}, {"method": "PBE", "program": "VASP 6.6.1", "values": {"volume": 15.94, "a": 3.858, "c": 8.566}, "minus_measured": {"volume": 0.19, "a": 0.017, "c": 0.026}, "volume_above_measured_percent": 1.2}, {"method": "PBE", "program": "our DFT code", "values": {"volume": 15.94, "a": 3.859, "c": 8.567}, "minus_measured": {"volume": 0.19, "a": 0.018, "c": 0.027}, "volume_above_measured_percent": 1.2, "vCPU_hours": 0.057, "longest_run": "Our DFT code, PBE single point with band energies (4 atoms, 800 k-points, bands at 969 k-points): 16 s on 4 vCPUs (AMD EPYC)"}, {"method": "PBEsol", "program": "our DFT code", "values": {"volume": 15.58, "a": 3.829, "c": 8.502}, "minus_measured": {"volume": -0.17, "a": -0.012, "c": -0.038}, "volume_above_measured_percent": -1.1, "vCPU_hours": 0.056, "longest_run": "Our DFT code, PBEsol relaxation (4 atoms, 3,456 k-points, 5 steps): 15 s on 4 vCPUs (AMD EPYC)"}, {"method": "PBEsol", "program": "VASP 6.6.1", "values": {"volume": 15.59, "a": 3.83, "c": 8.501}, "minus_measured": {"volume": -0.16, "a": -0.011, "c": -0.039}, "volume_above_measured_percent": -1.0}, {"method": "revPBE", "program": "our DFT code", "values": {"volume": 16.16, "a": 3.877, "c": 8.602}, "minus_measured": {"volume": 0.41, "a": 0.036, "c": 0.062}, "volume_above_measured_percent": 2.6, "vCPU_hours": 0.069, "longest_run": "Our DFT code, revPBE single point with band energies (4 atoms, 800 k-points, bands at 969 k-points): 16 s on 4 vCPUs (AMD EPYC)"}, {"method": "RPBE", "program": "our DFT code", "values": {"volume": 16.24, "a": 3.883, "c": 8.614}, "minus_measured": {"volume": 0.49, "a": 0.042, "c": 0.074}, "volume_above_measured_percent": 3.1, "vCPU_hours": 0.051, "longest_run": "Our DFT code, RPBE relaxation (4 atoms, 3,200 k-points, 5 steps): 15 s on 4 vCPUs (AMD EPYC)"}], "GGAs with dispersion forces": [{"method": "BEEF-vdW", "program": "VASP 6.6.1", "values": {"volume": 15.9, "a": 3.856, "c": 8.554}, "minus_measured": {"volume": 0.15, "a": 0.015, "c": 0.014}, "volume_above_measured_percent": 1.0}, {"method": "optB86b-vdW", "program": "VASP 6.6.1", "values": {"volume": 15.77, "a": 3.845, "c": 8.537}, "minus_measured": {"volume": 0.02, "a": 0.004, "c": -0.003}, "volume_above_measured_percent": 0.1}, {"method": "optB88-vdW", "program": "VASP 6.6.1", "values": {"volume": 15.91, "a": 3.854, "c": 8.568}, "minus_measured": {"volume": 0.16, "a": 0.013, "c": 0.028}, "volume_above_measured_percent": 1.0}, {"method": "PBE+D3", "program": "our DFT code", "values": {"volume": 15.4, "a": 3.815, "c": 8.466}, "minus_measured": {"volume": -0.35, "a": -0.026, "c": -0.074}, "volume_above_measured_percent": -2.2, "vCPU_hours": 0.063, "longest_run": "Our DFT code, PBE+D3 single point with band energies (4 atoms, 800 k-points, bands at 991 k-points): 16 s on 4 vCPUs (AMD EPYC)"}, {"method": "rev-vdW-DF2", "program": "VASP 6.6.1", "values": {"volume": 15.78, "a": 3.845, "c": 8.541}, "minus_measured": {"volume": 0.03, "a": 0.004, "c": 0.001}, "volume_above_measured_percent": 0.2}, {"method": "revPBE+D3", "program": "our DFT code", "values": {"volume": 15.16, "a": 3.796, "c": 8.415}, "minus_measured": {"volume": -0.59, "a": -0.045, "c": -0.125}, "volume_above_measured_percent": -3.8, "vCPU_hours": 0.072, "longest_run": "Our DFT code, revPBE+D3 single point with band energies (4 atoms, 864 k-points, bands at 991 k-points): 14 s on 4 vCPUs (AMD EPYC)"}, {"method": "rVV10", "program": "VASP 6.6.1", "values": {"volume": 16.0, "a": 3.862, "c": 8.582}, "minus_measured": {"volume": 0.25, "a": 0.021, "c": 0.042}, "volume_above_measured_percent": 1.6}, {"method": "vdW-DF-cx", "program": "VASP 6.6.1", "values": {"volume": 15.7, "a": 3.84, "c": 8.521}, "minus_measured": {"volume": -0.05, "a": -0.001, "c": -0.019}, "volume_above_measured_percent": -0.3}, {"method": "vdW-DF2", "program": "VASP 6.6.1", "values": {"volume": 16.45, "a": 3.895, "c": 8.674}, "minus_measured": {"volume": 0.7, "a": 0.054, "c": 0.134}, "volume_above_measured_percent": 4.4}, {"method": "vdW-DF3-opt2", "program": "VASP 6.6.1", "values": {"volume": 15.73, "a": 3.841, "c": 8.533}, "minus_measured": {"volume": -0.02, "a": 0.0, "c": -0.007}, "volume_above_measured_percent": -0.1}], "meta-GGAs": [{"method": "LAK", "program": "VASP 6.6.1", "values": {"volume": 15.86, "a": 3.855, "c": 8.541}, "minus_measured": {"volume": 0.11, "a": 0.014, "c": 0.001}, "volume_above_measured_percent": 0.7}, {"method": "MS2", "program": "VASP 6.6.1", "values": {"volume": 15.57, "a": 3.828, "c": 8.501}, "minus_measured": {"volume": -0.18, "a": -0.013, "c": -0.039}, "volume_above_measured_percent": -1.1}, {"method": "OFR2", "program": "VASP 6.6.1", "values": {"volume": 15.51, "a": 3.826, "c": 8.477}, "minus_measured": {"volume": -0.24, "a": -0.015, "c": -0.063}, "volume_above_measured_percent": -1.5}, {"method": "revTPSS", "program": "VASP 6.6.1", "values": {"volume": 15.57, "a": 3.829, "c": 8.496}, "minus_measured": {"volume": -0.18, "a": -0.012, "c": -0.044}, "volume_above_measured_percent": -1.1}, {"method": "r²SCAN", "program": "our DFT code", "values": {"volume": 15.64, "a": 3.836, "c": 8.505}, "minus_measured": {"volume": -0.11, "a": -0.005, "c": -0.035}, "volume_above_measured_percent": -0.7, "vCPU_hours": 0.076, "longest_run": "Our DFT code, r²SCAN single point with band energies (4 atoms, 800 k-points, bands at 969 k-points): 12 s on 4 vCPUs (Intel Xeon)"}, {"method": "r²SCAN", "program": "VASP 6.6.1", "values": {"volume": 15.6, "a": 3.833, "c": 8.494}, "minus_measured": {"volume": -0.15, "a": -0.008, "c": -0.046}, "volume_above_measured_percent": -0.9}, {"method": "r²SCAN", "program": "ABINIT 10.8.3", "values": {"volume": 15.67, "a": 3.838, "c": 8.511}, "minus_measured": {"volume": -0.08, "a": -0.003, "c": -0.029}, "volume_above_measured_percent": -0.5}, {"method": "r²SCAN+D3", "program": "our DFT code", "values": {"volume": 15.4, "a": 3.817, "c": 8.46}, "minus_measured": {"volume": -0.35, "a": -0.024, "c": -0.08}, "volume_above_measured_percent": -2.2, "vCPU_hours": 0.097, "longest_run": "Our DFT code, r²SCAN+D3 single point with band energies (4 atoms, 800 k-points, bands at 301 k-points): 11 s on 4 vCPUs (AMD EPYC)"}, {"method": "r²SCAN+D4", "program": "our DFT code", "values": {"volume": 15.52, "a": 3.826, "c": 8.483}, "minus_measured": {"volume": -0.23, "a": -0.015, "c": -0.057}, "volume_above_measured_percent": -1.4, "vCPU_hours": 0.078, "longest_run": "Our DFT code, r²SCAN+D4 single point with band energies (4 atoms, 800 k-points, bands at 301 k-points): 9 s on 4 vCPUs (AMD EPYC)"}, {"method": "r²SCAN+rVV10", "program": "our DFT code", "values": {"volume": 15.57, "a": 3.83, "c": 8.491}, "minus_measured": {"volume": -0.18, "a": -0.011, "c": -0.049}, "volume_above_measured_percent": -1.2, "vCPU_hours": 0.092, "longest_run": "Our DFT code, r²SCAN+rVV10 single point with density of states (4 atoms, 3,087 k-points): 12 s on 4 vCPUs (AMD EPYC)"}, {"method": "r²SCAN-L", "program": "VASP 6.6.1", "values": {"volume": 15.58, "a": 3.832, "c": 8.491}, "minus_measured": {"volume": -0.17, "a": -0.009, "c": -0.049}, "volume_above_measured_percent": -1.1}, {"method": "SCAN", "program": "VASP 6.6.1", "values": {"volume": 15.47, "a": 3.823, "c": 8.47}, "minus_measured": {"volume": -0.28, "a": -0.018, "c": -0.07}, "volume_above_measured_percent": -1.8}], "hybrid functionals": [{"method": "B3LYP", "program": "our DFT code", "values": {"volume": 16.0, "a": 3.858, "c": 8.599}, "minus_measured": {"volume": 0.25, "a": 0.017, "c": 0.059}, "volume_above_measured_percent": 1.6, "vCPU_hours": 0.89, "longest_run": "Our DFT code, B3LYP relaxation (4 atoms, 432 k-points, 5 steps): 90 s on 16 vCPUs (AMD EPYC)"}, {"method": "HSE06", "program": "our DFT code", "values": {"volume": 15.68, "a": 3.835, "c": 8.526}, "minus_measured": {"volume": -0.07, "a": -0.006, "c": -0.014}, "volume_above_measured_percent": -0.5, "vCPU_hours": 0.76, "longest_run": "Our DFT code, HSE06 single point (4 atoms, 432 k-points, spin-polarised): 47 s on 16 vCPUs (AMD EPYC)"}, {"method": "HSE06", "program": "VASP 6.6.1", "values": {"volume": 15.62, "a": 3.829, "c": 8.526}, "minus_measured": {"volume": -0.13, "a": -0.012, "c": -0.014}, "volume_above_measured_percent": -0.8}, {"method": "HSE06+D3", "program": "our DFT code", "values": {"volume": 14.99, "a": 3.779, "c": 8.396}, "minus_measured": {"volume": -0.76, "a": -0.062, "c": -0.144}, "volume_above_measured_percent": -4.8, "vCPU_hours": 0.68, "longest_run": "Our DFT code, HSE06+D3 relaxation (4 atoms, 432 k-points, 5 steps): 60 s on 16 vCPUs (AMD EPYC)"}, {"method": "HSEsol", "program": "our DFT code", "values": {"volume": 15.44, "a": 3.815, "c": 8.483}, "minus_measured": {"volume": -0.31, "a": -0.026, "c": -0.057}, "volume_above_measured_percent": -2.0, "vCPU_hours": 0.71, "longest_run": "Our DFT code, HSEsol relaxation (4 atoms, 432 k-points, 5 steps): 82 s on 16 vCPUs (Intel Xeon)"}, {"method": "PBE0", "program": "our DFT code", "values": {"volume": 15.66, "a": 3.833, "c": 8.526}, "minus_measured": {"volume": -0.09, "a": -0.008, "c": -0.014}, "volume_above_measured_percent": -0.6, "vCPU_hours": 0.69, "longest_run": "Our DFT code, PBE0 relaxation (4 atoms, 432 k-points, 4 steps): 50 s on 16 vCPUs (AMD EPYC)"}, {"method": "r²SCAN0", "program": "our DFT code", "values": {"volume": 15.49, "a": 3.82, "c": 8.49}, "minus_measured": {"volume": -0.26, "a": -0.021, "c": -0.05}, "volume_above_measured_percent": -1.7, "vCPU_hours": 0.94, "longest_run": "Our DFT code, r²SCAN0 relaxation (4 atoms, 432 k-points, 4 steps): 71 s on 16 vCPUs (AMD EPYC)"}, {"method": "r²SCANh", "program": "our DFT code", "values": {"volume": 15.58, "a": 3.829, "c": 8.498}, "minus_measured": {"volume": -0.17, "a": -0.012, "c": -0.042}, "volume_above_measured_percent": -1.1, "vCPU_hours": 0.73, "longest_run": "Our DFT code, r²SCANh relaxation (4 atoms, 432 k-points, 4 steps): 49 s on 16 vCPUs (AMD EPYC)"}]}}